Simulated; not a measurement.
{"formula": "Na2CdGe2S6", "space_group": "Cc", "property": "cell", "units": {"volume": "Å³ per atom", "a": "Å", "b": "Å", "c": "Å", "β": "degrees"}, "notes": ["The measured volume is a single paper's, mostly at room temperature, and other papers' can differ from it by 1 or 2%.", "A calculated cell leaves out zero-point and thermal expansion, unless its method names them.", "The starting structure is a measured one from the Crystallography Open Database, with 22 atoms in the primitive cell.", "The measured cell has been carried to the calculated one's setting, which needn't be its paper's.", "A method without structure_from relaxed the crystal itself. Its time sums all of its runs on this crystal, with any search of magnetic orders. A method with structure_from starts from that ground state, whose runs its time leaves out, and so does one with relaxed_again_from, which then relaxes the crystal by its own method. Runs on elements and free atoms, which many crystals share, are mostly left out too. Machines differ, so like runs' times can differ severalfold. K-points are counted before symmetry."], "measured": [{"quantity": "volume", "value": 23.99, "conditions": "at an unlisted temperature", "source": "Li et al., Dalton Transactions, 2017; COD 7041835"}, {"quantity": "a", "value": 7.312, "conditions": "at an unlisted temperature", "source": "Li et al., Dalton Transactions, 2017; COD 7041835"}, {"quantity": "b", "value": 12.672, "conditions": "at an unlisted temperature", "source": "Li et al., Dalton Transactions, 2017; COD 7041835"}, {"quantity": "c", "value": 11.528, "conditions": "at an unlisted temperature", "source": "Li et al., Dalton Transactions, 2017; COD 7041835"}, {"quantity": "β", "value": 98.87, "conditions": "at an unlisted temperature", "source": "Li et al., Dalton Transactions, 2017; COD 7041835"}], "calculated": {"the local density approximation": [{"method": "LDA", "program": "our DFT code", "values": {"volume": 22.63, "a": 7.11, "b": 12.466, "c": 11.361, "β": 98.54}, "minus_measured": {"volume": -1.36, "a": -0.202, "b": -0.206, "c": -0.167, "β": -0.33}, "volume_above_measured_percent": -5.6, "vCPU_hours": 0.42, "longest_run": "Our DFT code, LDA single point (22 atoms, 81 k-points): 1.7 min on 4 vCPUs (Intel Xeon)"}], "GGAs": [{"method": "AM05", "program": "VASP 6.6.1", "values": {"volume": 24.76, "a": 7.443, "b": 12.72, "c": 11.661, "β": 99.39}, "minus_measured": {"volume": 0.77, "a": 0.131, "b": 0.048, "c": 0.133, "β": 0.52}, "volume_above_measured_percent": 3.2}, {"method": "BLYP", "program": "our DFT code", "caution": "Some of these results are doubtful; see the notes after them.", "values": {"volume": 28.07}, "minus_measured": {"volume": 4.08}, "volume_above_measured_percent": 17.0, "vCPU_hours": 0.44, "longest_run": "Our DFT code, BLYP single point (22 atoms, 24 k-points, spin-polarised): 56 s on 4 vCPUs (Intel Xeon)", "notes_on_the_results": {"notes": ["Its relaxation moved far from the starting structure, so its bonding may differ from the real crystal's."]}}, {"method": "PBE", "program": "VASP 6.6.1", "values": {"volume": 25.37, "a": 7.473, "b": 12.821, "c": 11.798, "β": 99.11}, "minus_measured": {"volume": 1.38, "a": 0.161, "b": 0.149, "c": 0.27, "β": 0.24}, "volume_above_measured_percent": 5.8}, {"method": "PBE", "program": "our DFT code", "values": {"volume": 25.38, "a": 7.475, "b": 12.82, "c": 11.804, "β": 99.15}, "minus_measured": {"volume": 1.39, "a": 0.163, "b": 0.148, "c": 0.276, "β": 0.28}, "volume_above_measured_percent": 5.8, "vCPU_hours": 0.28, "longest_run": "Our DFT code, PBE single point (22 atoms, 75 k-points): 1.7 min on 4 vCPUs (Intel Xeon)"}, {"method": "PBEsol", "program": "our DFT code", "values": {"volume": 23.92, "a": 7.306, "b": 12.636, "c": 11.546, "β": 99.15}, "minus_measured": {"volume": -0.07, "a": -0.006, "b": -0.036, "c": 0.018, "β": 0.28}, "volume_above_measured_percent": -0.3, "vCPU_hours": 0.34, "longest_run": "Our DFT code, PBEsol single point (22 atoms, 75 k-points): 1.7 min on 4 vCPUs (Intel Xeon)"}, {"method": "PBEsol", "program": "VASP 6.6.1", "values": {"volume": 23.92, "a": 7.3, "b": 12.649, "c": 11.546, "β": 99.08}, "minus_measured": {"volume": -0.07, "a": -0.012, "b": -0.023, "c": 0.018, "β": 0.21}, "volume_above_measured_percent": -0.3}, {"method": "revPBE", "program": "our DFT code", "caution": "Some of these results are doubtful; see the notes after them.", "values": {"volume": 28.62}, "minus_measured": {"volume": 4.63}, "volume_above_measured_percent": 19.3, "vCPU_hours": 0.38, "longest_run": "Our DFT code, revPBE relaxation (22 atoms, 24 k-points, 17 steps): 40 s on 16 vCPUs (Intel Xeon)", "notes_on_the_results": {"notes": ["Its relaxation moved far from the starting structure, so its bonding may differ from the real crystal's."]}}, {"method": "RPBE", "program": "our DFT code", "caution": "Some of these results are doubtful; see the notes after them.", "values": {"volume": 28.83}, "minus_measured": {"volume": 4.84}, "volume_above_measured_percent": 20.2, "vCPU_hours": 0.39, "longest_run": "Our DFT code, RPBE single point with band energies (22 atoms, 18 k-points, bands at 8 k-points): 57 s on 4 vCPUs (Intel Xeon)", "notes_on_the_results": {"notes": ["Its relaxation moved far from the starting structure, so its bonding may differ from the real crystal's."]}}], "GGAs with dispersion forces": [{"method": "BEEF-vdW", "program": "VASP 6.6.1", "values": {"volume": 25.36, "a": 7.433, "b": 12.821, "c": 11.833, "β": 98.28}, "minus_measured": {"volume": 1.37, "a": 0.121, "b": 0.149, "c": 0.305, "β": -0.59}, "volume_above_measured_percent": 5.7}, {"method": "optB86b-vdW", "program": "VASP 6.6.1", "values": {"volume": 24.02, "a": 7.266, "b": 12.68, "c": 11.6, "β": 98.55}, "minus_measured": {"volume": 0.03, "a": -0.046, "b": 0.008, "c": 0.072, "β": -0.32}, "volume_above_measured_percent": 0.1}, {"method": "optB88-vdW", "program": "VASP 6.6.1", "values": {"volume": 24.28, "a": 7.271, "b": 12.721, "c": 11.672, "β": 98.34}, "minus_measured": {"volume": 0.29, "a": -0.041, "b": 0.049, "c": 0.144, "β": -0.53}, "volume_above_measured_percent": 1.2}, {"method": "PBE+D3", "program": "our DFT code", "values": {"volume": 23.55, "a": 7.205, "b": 12.61, "c": 11.529, "β": 98.48}, "minus_measured": {"volume": -0.44, "a": -0.107, "b": -0.062, "c": 0.001, "β": -0.39}, "volume_above_measured_percent": -1.8, "vCPU_hours": 0.33, "longest_run": "Our DFT code, PBE+D3 single point (22 atoms, 75 k-points): 1.7 min on 4 vCPUs (Intel Xeon)"}, {"method": "rev-vdW-DF2", "program": "VASP 6.6.1", "values": {"volume": 24.11, "a": 7.27, "b": 12.693, "c": 11.624, "β": 98.48}, "minus_measured": {"volume": 0.12, "a": -0.042, "b": 0.021, "c": 0.096, "β": -0.39}, "volume_above_measured_percent": 0.5}, {"method": "revPBE+D3", "program": "our DFT code", "values": {"volume": 23.06, "a": 7.143, "b": 12.562, "c": 11.434, "β": 98.57}, "minus_measured": {"volume": -0.93, "a": -0.169, "b": -0.11, "c": -0.094, "β": -0.3}, "volume_above_measured_percent": -3.9, "vCPU_hours": 0.33, "longest_run": "Our DFT code, revPBE+D3 single point (22 atoms, 81 k-points): 1.8 min on 4 vCPUs (Intel Xeon)"}, {"method": "rVV10", "program": "VASP 6.6.1", "values": {"volume": 24.4, "a": 7.256, "b": 12.761, "c": 11.716, "β": 98.23}, "minus_measured": {"volume": 0.41, "a": -0.056, "b": 0.089, "c": 0.188, "β": -0.64}, "volume_above_measured_percent": 1.7}, {"method": "vdW-DF-cx", "program": "VASP 6.6.1", "values": {"volume": 23.98, "a": 7.284, "b": 12.685, "c": 11.559, "β": 98.96}, "minus_measured": {"volume": -0.01, "a": -0.028, "b": 0.013, "c": 0.031, "β": 0.09}, "volume_above_measured_percent": 0.0}, {"method": "vdW-DF2", "program": "VASP 6.6.1", "values": {"volume": 26.07, "a": 7.413, "b": 12.982, "c": 12.03, "β": 97.87}, "minus_measured": {"volume": 2.08, "a": 0.101, "b": 0.31, "c": 0.502, "β": -1.0}, "volume_above_measured_percent": 8.7}, {"method": "vdW-DF3-opt2", "program": "VASP 6.6.1", "values": {"volume": 23.87, "a": 7.241, "b": 12.658, "c": 11.585, "β": 98.39}, "minus_measured": {"volume": -0.12, "a": -0.071, "b": -0.014, "c": 0.057, "β": -0.48}, "volume_above_measured_percent": -0.5}], "meta-GGAs": [{"method": "LAK", "program": "VASP 6.6.1", "values": {"volume": 24.69, "a": 7.314, "b": 12.757, "c": 11.756, "β": 97.91}, "minus_measured": {"volume": 0.7, "a": 0.002, "b": 0.085, "c": 0.228, "β": -0.96}, "volume_above_measured_percent": 2.9}, {"method": "MS2", "program": "VASP 6.6.1", "values": {"volume": 24.21, "a": 7.346, "b": 12.65, "c": 11.591, "β": 98.53}, "minus_measured": {"volume": 0.22, "a": 0.034, "b": -0.022, "c": 0.063, "β": -0.34}, "volume_above_measured_percent": 0.9}, {"method": "OFR2", "program": "VASP 6.6.1", "values": {"volume": 23.65, "a": 7.244, "b": 12.596, "c": 11.537, "β": 98.67}, "minus_measured": {"volume": -0.34, "a": -0.068, "b": -0.076, "c": 0.009, "β": -0.2}, "volume_above_measured_percent": -1.4}, {"method": "revTPSS", "program": "VASP 6.6.1", "values": {"volume": 24.72, "a": 7.413, "b": 12.758, "c": 11.654, "β": 99.25}, "minus_measured": {"volume": 0.73, "a": 0.101, "b": 0.086, "c": 0.126, "β": 0.38}, "volume_above_measured_percent": 3.1}, {"method": "r²SCAN", "program": "our DFT code", "values": {"volume": 24.39, "a": 7.338, "b": 12.692, "c": 11.657, "β": 98.74}, "minus_measured": {"volume": 0.4, "a": 0.026, "b": 0.02, "c": 0.129, "β": -0.13}, "volume_above_measured_percent": 1.7, "vCPU_hours": 0.44, "longest_run": "Our DFT code, r²SCAN single point with band energies (22 atoms, 18 k-points, bands at 53 k-points): 28 s on 16 vCPUs (AMD EPYC)"}, {"method": "r²SCAN", "program": "VASP 6.6.1", "values": {"volume": 24.33, "a": 7.328, "b": 12.686, "c": 11.653, "β": 98.74}, "minus_measured": {"volume": 0.34, "a": 0.016, "b": 0.014, "c": 0.125, "β": -0.13}, "volume_above_measured_percent": 1.5}, {"method": "r²SCAN", "program": "ABINIT 10.8.3", "values": {"volume": 24.48, "a": 7.348, "b": 12.71, "c": 11.671, "β": 98.78}, "minus_measured": {"volume": 0.49, "a": 0.036, "b": 0.038, "c": 0.143, "β": -0.09}, "volume_above_measured_percent": 2.1}, {"method": "r²SCAN+D3", "program": "our DFT code", "values": {"volume": 23.64, "a": 7.222, "b": 12.607, "c": 11.547, "β": 98.49}, "minus_measured": {"volume": -0.35, "a": -0.09, "b": -0.065, "c": 0.019, "β": -0.38}, "volume_above_measured_percent": -1.5, "vCPU_hours": 0.43, "longest_run": "Our DFT code, r²SCAN+D3 single point with band energies (22 atoms, 24 k-points, bands at 67 k-points): 36 s on 16 vCPUs (Intel Xeon)"}, {"method": "r²SCAN+D4", "program": "our DFT code", "values": {"volume": 23.89, "a": 7.263, "b": 12.633, "c": 11.588, "β": 98.64}, "minus_measured": {"volume": -0.1, "a": -0.049, "b": -0.039, "c": 0.06, "β": -0.23}, "volume_above_measured_percent": -0.4, "vCPU_hours": 0.39, "longest_run": "Our DFT code, r²SCAN+D4 relaxation (22 atoms, 24 k-points, 6 steps): 29 s on 16 vCPUs (Intel Xeon)"}, {"method": "r²SCAN+rVV10", "program": "our DFT code", "values": {"volume": 23.74, "a": 7.239, "b": 12.622, "c": 11.56, "β": 98.57}, "minus_measured": {"volume": -0.25, "a": -0.073, "b": -0.05, "c": 0.032, "β": -0.3}, "volume_above_measured_percent": -1.0, "vCPU_hours": 0.4, "longest_run": "Our DFT code, r²SCAN+rVV10 single point with band energies (22 atoms, 24 k-points, bands at 67 k-points): 26 s on 16 vCPUs (AMD EPYC)"}, {"method": "r²SCAN-L", "program": "VASP 6.6.1", "values": {"volume": 24.17, "a": 7.298, "b": 12.667, "c": 11.633, "β": 98.53}, "minus_measured": {"volume": 0.18, "a": -0.014, "b": -0.005, "c": 0.105, "β": -0.34}, "volume_above_measured_percent": 0.8}, {"method": "SCAN", "program": "VASP 6.6.1", "values": {"volume": 24.08, "a": 7.292, "b": 12.649, "c": 11.62, "β": 98.61}, "minus_measured": {"volume": 0.09, "a": -0.02, "b": -0.023, "c": 0.092, "β": -0.26}, "volume_above_measured_percent": 0.4}], "hybrid functionals": [{"method": "B3LYP", "program": "our DFT code", "values": {"volume": 26.37, "a": 7.597, "b": 12.941, "c": 11.98, "β": 99.9}, "minus_measured": {"volume": 2.38, "a": 0.285, "b": 0.269, "c": 0.452, "β": 1.03}, "volume_above_measured_percent": 9.9, "vCPU_hours": 1.2, "longest_run": "Our DFT code, B3LYP relaxation (22 atoms, 12 k-points, 9 steps): 1.7 min on 16 vCPUs (AMD EPYC)"}, {"method": "HSE06", "program": "our DFT code", "values": {"volume": 24.84, "a": 7.444, "b": 12.718, "c": 11.69, "β": 98.97}, "minus_measured": {"volume": 0.85, "a": 0.132, "b": 0.046, "c": 0.162, "β": 0.1}, "volume_above_measured_percent": 3.6, "vCPU_hours": 1.2, "longest_run": "Our DFT code, HSE06 relaxation (22 atoms, 12 k-points, 6 steps): 75 s on 16 vCPUs (Intel Xeon)"}, {"method": "HSE06", "program": "VASP 6.6.1", "values": {"volume": 24.6, "a": 7.393, "b": 12.712, "c": 11.662, "β": 98.99}, "minus_measured": {"volume": 0.61, "a": 0.081, "b": 0.04, "c": 0.134, "β": 0.12}, "volume_above_measured_percent": 2.6}, {"method": "HSE06+D3", "program": "our DFT code", "values": {"volume": 22.89, "a": 7.137, "b": 12.497, "c": 11.41, "β": 98.18}, "minus_measured": {"volume": -1.1, "a": -0.175, "b": -0.175, "c": -0.118, "β": -0.69}, "volume_above_measured_percent": -4.6, "vCPU_hours": 1.6, "longest_run": "Our DFT code, HSE06+D3 relaxation (22 atoms, 12 k-points, 7 steps): 2.2 min on 16 vCPUs (AMD EPYC)"}, {"method": "HSEsol", "program": "our DFT code", "values": {"volume": 23.84, "a": 7.313, "b": 12.592, "c": 11.527, "β": 98.85}, "minus_measured": {"volume": -0.15, "a": 0.001, "b": -0.08, "c": -0.001, "β": -0.02}, "volume_above_measured_percent": -0.6, "vCPU_hours": 3.5, "longest_run": "Our DFT code, HSEsol relaxation (22 atoms, 12 k-points, 5 steps): 8.0 min on 16 vCPUs (AMD EPYC)"}, {"method": "PBE0", "program": "our DFT code", "values": {"volume": 24.78, "a": 7.436, "b": 12.708, "c": 11.678, "β": 98.94}, "minus_measured": {"volume": 0.79, "a": 0.124, "b": 0.036, "c": 0.15, "β": 0.07}, "volume_above_measured_percent": 3.3, "vCPU_hours": 1.4, "longest_run": "Our DFT code, PBE0 single point with band energies (22 atoms, 18 k-points, bands at 1 k-point): 2.1 min on 16 vCPUs (Intel Xeon)"}, {"method": "r²SCAN0", "program": "our DFT code", "values": {"volume": 24.23, "a": 7.341, "b": 12.65, "c": 11.613, "β": 98.7}, "minus_measured": {"volume": 0.24, "a": 0.029, "b": -0.022, "c": 0.085, "β": -0.17}, "volume_above_measured_percent": 1.0, "vCPU_hours": 1.2, "longest_run": "Our DFT code, r²SCAN0 relaxation (22 atoms, 12 k-points, 5 steps): 92 s on 16 vCPUs (AMD EPYC)"}, {"method": "r²SCANh", "program": "our DFT code", "values": {"volume": 24.32, "a": 7.34, "b": 12.674, "c": 11.638, "β": 98.73}, "minus_measured": {"volume": 0.33, "a": 0.028, "b": 0.002, "c": 0.11, "β": -0.14}, "volume_above_measured_percent": 1.4, "vCPU_hours": 1.1, "longest_run": "Our DFT code, r²SCAN single point with band energies (22 atoms, 18 k-points, bands at 53 k-points): 52 s on 16 vCPUs (AMD EPYC)"}]}}